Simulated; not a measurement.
{"formula": "MnPt", "space_group": "P4/mmm", "property": "magnetic order and moments", "units": {"spin moment of Mn": "μB"}, "notes": ["A real order can be non-collinear, or repeat over a longer distance than any of the few arrangements that are calculated.", "An ordered moment that is measured by neutrons includes the orbital part, and in an antiferromagnet is lowered by zero-point fluctuations of the spins, while a calculated one is the spin within a sphere.", "An atom's calculated moment is the spin within a sphere whose radius is about 0.4 of its shortest bond. That isn't what is measured: in an ionic crystal it leaves out part of the ion's spin, a tenth in one test. So no difference from a measured moment is worked out.", "A calculated order is given here only by its sort, so an antiferromagnetic one may have another pattern than the measured one.", "The measured volume is a single paper's, mostly at room temperature, and other papers' can differ from it by 1 or 2%.", "A ground state's magnetic order is among collinear orders.", "A ground state's spin moment of Mn is of the spin within an atomic sphere.", "A hybrid's magnetic order is among a few collinear orders from r²SCAN's search.", "The starting structure is a measured one from the Crystallography Open Database, with 2 atoms in the primitive cell.", "Each ground state has the lowest of a few collinear magnetic orders, which needn't be the real crystal's.", "A method without structure_from relaxed the crystal itself. Its time sums all of its runs on this crystal, with any search of magnetic orders. A method with structure_from starts from that ground state, whose runs its time leaves out, and so does one with relaxed_again_from, which then relaxes the crystal by its own method. Runs on elements and free atoms, which many crystals share, are mostly left out too. Machines differ, so like runs' times can differ severalfold. K-points are counted before symmetry."], "measured": [{"quantity": "magnetic order", "value": "antiferromagnetic", "conditions": "with collinear moments", "source": "quoted by Meng et al., arXiv:2604.06619, 2026"}, {"quantity": "ordered moment of Mn", "value": 4.3, "conditions": "at room temperature", "source": "quoted by Kang et al., arXiv:2112.13954, 2021"}], "calculated": {"the local density approximation": [{"method": "LDA", "program": "our DFT code", "values": {"magnetic order": "antiferromagnetic", "spin moment of Mn": 3.31}, "volume_above_measured_percent": -8.1, "vCPU_hours": 0.21, "longest_run": "Our DFT code, LDA relaxation (2 atoms, 7,514 k-points, spin-polarised, 6 steps): 19 s on 4 vCPUs (AMD EPYC)"}], "GGAs": [{"method": "AM05", "program": "VASP 6.6.1", "values": {"magnetic order": "antiferromagnetic", "spin moment of Mn": 3.5}, "volume_above_measured_percent": -5.3}, {"method": "BLYP", "program": "our DFT code", "values": {"magnetic order": "antiferromagnetic", "spin moment of Mn": 3.74}, "volume_above_measured_percent": 5.3, "vCPU_hours": 0.47, "longest_run": "Our DFT code, BLYP relaxation (2 atoms, 6,292 k-points, spin-polarised, 5 steps): 21 s on 4 vCPUs (AMD EPYC)"}, {"method": "PBE", "program": "VASP 6.6.1", "values": {"magnetic order": "antiferromagnetic", "spin moment of Mn": 3.69}, "volume_above_measured_percent": -0.1}, {"method": "PBE", "program": "our DFT code", "values": {"magnetic order": "antiferromagnetic", "spin moment of Mn": 3.68}, "volume_above_measured_percent": -0.2, "vCPU_hours": 0.27, "longest_run": "Our DFT code, PBE relaxation (2 atoms, 6,656 k-points, spin-polarised, 6 steps): 26 s on 4 vCPUs (AMD EPYC)"}, {"method": "PBEsol", "program": "our DFT code", "values": {"magnetic order": "antiferromagnetic", "spin moment of Mn": 3.53}, "volume_above_measured_percent": -4.8, "vCPU_hours": 0.26, "longest_run": "Our DFT code, PBEsol single point with band energies (4 atoms, 3,718 k-points, bands at 322 k-points, spin-polarised): 22 s on 4 vCPUs (AMD EPYC)"}, {"method": "PBEsol", "program": "VASP 6.6.1", "values": {"magnetic order": "antiferromagnetic", "spin moment of Mn": 3.53}, "volume_above_measured_percent": -4.8}, {"method": "revPBE", "program": "our DFT code", "values": {"magnetic order": "antiferromagnetic", "spin moment of Mn": 3.77}, "volume_above_measured_percent": 1.9, "vCPU_hours": 0.32, "longest_run": "Our DFT code, revPBE relaxation (2 atoms, 6,292 k-points, spin-polarised, 6 steps): 24 s on 4 vCPUs (AMD EPYC)"}, {"method": "RPBE", "program": "our DFT code", "values": {"magnetic order": "antiferromagnetic", "spin moment of Mn": 3.8}, "volume_above_measured_percent": 2.7, "vCPU_hours": 0.38, "longest_run": "Our DFT code, RPBE relaxation (4 atoms, 640 k-points, spin-polarised, 13 steps): 24 s on 4 vCPUs (AMD EPYC)"}], "GGAs with dispersion forces": [{"method": "BEEF-vdW", "program": "VASP 6.6.1", "values": {"magnetic order": "antiferromagnetic", "spin moment of Mn": 3.86}, "volume_above_measured_percent": 3.1}, {"method": "optB86b-vdW", "program": "VASP 6.6.1", "values": {"magnetic order": "antiferromagnetic", "spin moment of Mn": 3.62}, "volume_above_measured_percent": -2.3}, {"method": "optB88-vdW", "program": "VASP 6.6.1", "values": {"magnetic order": "antiferromagnetic", "spin moment of Mn": 3.67}, "volume_above_measured_percent": -0.2}, {"method": "PBE+D3", "program": "our DFT code", "values": {"magnetic order": "antiferromagnetic", "spin moment of Mn": 3.6}, "volume_above_measured_percent": -3.4, "vCPU_hours": 0.3, "longest_run": "Our DFT code, PBE+D3 single point with band energies (4 atoms, 3,718 k-points, bands at 333 k-points, spin-polarised): 28 s on 4 vCPUs (AMD EPYC)"}, {"method": "rev-vdW-DF2", "program": "VASP 6.6.1", "values": {"magnetic order": "antiferromagnetic", "spin moment of Mn": 3.61}, "volume_above_measured_percent": -2.2}, {"method": "revPBE+D3", "program": "our DFT code", "values": {"magnetic order": "antiferromagnetic", "spin moment of Mn": 3.62}, "volume_above_measured_percent": -4.3, "vCPU_hours": 0.29, "longest_run": "Our DFT code, revPBE+D3 single point with band energies (4 atoms, 3,718 k-points, bands at 322 k-points, spin-polarised): 26 s on 4 vCPUs (AMD EPYC)"}, {"method": "rVV10", "program": "VASP 6.6.1", "caution": "Some of these results are doubtful; see the notes after them.", "values": {"magnetic order": "antiferromagnetic", "spin moment of Mn": 3.63}, "volume_above_measured_percent": 1.9, "notes_on_the_results": {"notes": ["The order that is lowest in the list has no final run to set against this one, so the pattern of the opposed spins is in doubt."]}}, {"method": "vdW-DF-cx", "program": "VASP 6.6.1", "values": {"magnetic order": "antiferromagnetic", "spin moment of Mn": 3.59}, "volume_above_measured_percent": -3.7}, {"method": "vdW-DF2", "program": "VASP 6.6.1", "values": {"magnetic order": "antiferromagnetic", "spin moment of Mn": 3.79}, "volume_above_measured_percent": 9.1}, {"method": "vdW-DF3-opt2", "program": "VASP 6.6.1", "values": {"magnetic order": "antiferromagnetic", "spin moment of Mn": 3.6}, "volume_above_measured_percent": -2.5}], "meta-GGAs": [{"method": "LAK", "program": "VASP 6.6.1", "values": {"magnetic order": "antiferromagnetic", "spin moment of Mn": 4.15}, "volume_above_measured_percent": 6.0}, {"method": "MS2", "program": "VASP 6.6.1", "notes": ["In our tests on magnetic metals, MS2's runs in VASP on one structure settled in states up to 0.17 eV per atom apart."], "values": {"magnetic order": "antiferromagnetic", "spin moment of Mn": 3.85}, "volume_above_measured_percent": -2.6}, {"method": "OFR2", "program": "VASP 6.6.1", "values": {"magnetic order": "antiferromagnetic", "spin moment of Mn": 3.75}, "volume_above_measured_percent": -3.3}, {"method": "revTPSS", "program": "VASP 6.6.1", "values": {"magnetic order": "antiferromagnetic", "spin moment of Mn": 3.68}, "volume_above_measured_percent": -3.6}, {"method": "r²SCAN", "program": "our DFT code", "notes": ["In our tests r²SCAN made most magnetic metals' net moments too large, a few by over half. A weak moment can be several times too large, and even a large one may not be real."], "values": {"magnetic order": "antiferromagnetic", "spin moment of Mn": 4.04}, "volume_above_measured_percent": 0.3, "vCPU_hours": 0.6, "longest_run": "Our DFT code, r²SCAN single point (8 atoms, 432 k-points, spin-polarised, light settings): 34 s on 4 vCPUs (Intel Xeon)"}, {"method": "r²SCAN", "program": "VASP 6.6.1", "notes": ["In our tests r²SCAN made most magnetic metals' net moments too large, a few by over half. A weak moment can be several times too large, and even a large one may not be real."], "values": {"magnetic order": "antiferromagnetic", "spin moment of Mn": 4.05}, "volume_above_measured_percent": 0.4}, {"method": "r²SCAN+D3", "program": "our DFT code", "notes": ["In our tests, without D3, r²SCAN made most magnetic metals' net moments too large, a few by over half. A weak moment can be several times too large, and even a large one may not be real."], "values": {"magnetic order": "antiferromagnetic", "spin moment of Mn": 4.01}, "volume_above_measured_percent": -1.2, "vCPU_hours": 0.41, "longest_run": "Our DFT code, r²SCAN+D3 single point (8 atoms, 432 k-points, spin-polarised, light settings): 18 s on 4 vCPUs (AMD EPYC)"}, {"method": "r²SCAN+D4", "program": "our DFT code", "notes": ["In our tests, without D4, r²SCAN made most magnetic metals' net moments too large, a few by over half. A weak moment can be several times too large, and even a large one may not be real."], "values": {"magnetic order": "antiferromagnetic", "spin moment of Mn": 4.02}, "volume_above_measured_percent": -0.6, "vCPU_hours": 0.43, "longest_run": "Our DFT code, r²SCAN+D4 relaxation (4 atoms, 3,528 k-points, spin-polarised, 5 steps): 20 s on 16 vCPUs (Intel Xeon)"}, {"method": "r²SCAN+rVV10", "program": "our DFT code", "notes": ["In our tests, without rVV10, r²SCAN made most magnetic metals' net moments too large, a few by over half. A weak moment can be several times too large, and even a large one may not be real."], "values": {"magnetic order": "antiferromagnetic", "spin moment of Mn": 4.01}, "volume_above_measured_percent": -1.0, "vCPU_hours": 0.52, "longest_run": "Our DFT code, r²SCAN+rVV10 relaxation (2 atoms, 2,880 k-points, spin-polarised, 6 steps): 18 s on 4 vCPUs (AMD EPYC)"}, {"method": "SCAN", "program": "VASP 6.6.1", "values": {"magnetic order": "antiferromagnetic", "spin moment of Mn": 3.98}, "volume_above_measured_percent": -2.5}], "hybrid functionals": [{"method": "B3LYP", "program": "our DFT code", "notes": ["In a magnetic alloy or element, B3LYP has several states of the d orbitals, and one of lower symmetry may lie below this one. In our tests in HSE06 one did in four of eight such metals, by 0.04 to 0.21 eV per atom. Opposed spins can themselves lower the symmetry and reach such a state, so the difference between the two orders may be off by as much."], "values": {"magnetic order": "antiferromagnetic", "spin moment of Mn": 4.27}, "volume_above_measured_percent": 7.2, "vCPU_hours": 12, "longest_run": "Our DFT code, B3LYP relaxation (4 atoms, 864 k-points, spin-polarised, 7 steps): 14 min on 16 vCPUs (AMD EPYC)"}, {"method": "HSE06", "program": "our DFT code", "notes": ["In a magnetic alloy or element, HSE06 has several states of the d orbitals, and one of lower symmetry may lie below this one. In our tests in HSE06 one did in four of eight such metals, by 0.04 to 0.21 eV per atom. Opposed spins can themselves lower the symmetry and reach such a state, so the difference between the two orders may be off by as much."], "values": {"magnetic order": "antiferromagnetic", "spin moment of Mn": 4.31}, "volume_above_measured_percent": 3.0, "vCPU_hours": 8.5, "longest_run": "Our DFT code, HSE06 relaxation (4 atoms, 864 k-points, spin-polarised, 5 steps): 11 min on 16 vCPUs (Intel Xeon)"}, {"method": "HSE06+D3", "program": "our DFT code", "notes": ["In a magnetic alloy or element, HSE06+D3 has several states of the d orbitals, and one of lower symmetry may lie below this one. In our tests in HSE06 one did in four of eight such metals, by 0.04 to 0.21 eV per atom. Opposed spins can themselves lower the symmetry and reach such a state, so the difference between the two orders may be off by as much."], "values": {"magnetic order": "antiferromagnetic", "spin moment of Mn": 4.25}, "volume_above_measured_percent": -1.3, "vCPU_hours": 7.1, "longest_run": "Our DFT code, HSE06+D3 relaxation (2 atoms, 1,728 k-points, spin-polarised, 5 steps): 10 min on 16 vCPUs (Intel Xeon)"}, {"method": "HSEsol", "program": "our DFT code", "notes": ["In a magnetic alloy or element, HSEsol has several states of the d orbitals, and one of lower symmetry may lie below this one. In our tests in HSE06 one did in four of eight such metals, by 0.04 to 0.21 eV per atom. Opposed spins can themselves lower the symmetry and reach such a state, so the difference between the two orders may be off by as much."], "values": {"magnetic order": "antiferromagnetic", "spin moment of Mn": 4.25}, "volume_above_measured_percent": -0.1, "vCPU_hours": 7.1, "longest_run": "Our DFT code, HSEsol relaxation (4 atoms, 864 k-points, spin-polarised, 5 steps): 7.5 min on 16 vCPUs (AMD EPYC)"}, {"method": "PBE0", "program": "our DFT code", "notes": ["In a magnetic alloy or element, PBE0 has several states of the d orbitals, and one of lower symmetry may lie below this one. In our tests in HSE06 one did in four of eight such metals, by 0.04 to 0.21 eV per atom. Opposed spins can themselves lower the symmetry and reach such a state, so the difference between the two orders may be off by as much."], "values": {"magnetic order": "antiferromagnetic", "spin moment of Mn": 4.31}, "volume_above_measured_percent": 3.0, "vCPU_hours": 12, "longest_run": "Our DFT code, PBE0 relaxation (4 atoms, 864 k-points, spin-polarised, 5 steps): 23 min on 16 vCPUs (Intel Xeon)"}, {"method": "r²SCAN0", "program": "our DFT code", "notes": ["In a magnetic alloy or element, r²SCAN0 has several states of the d orbitals, and one of lower symmetry may lie below this one. In our tests in HSE06 one did in four of eight such metals, by 0.04 to 0.21 eV per atom. Opposed spins can themselves lower the symmetry and reach such a state, so the difference between the two orders may be off by as much."], "values": {"magnetic order": "antiferromagnetic", "spin moment of Mn": 4.41}, "volume_above_measured_percent": 2.9, "vCPU_hours": 9.4, "longest_run": "Our DFT code, r²SCAN0 relaxation (4 atoms, 864 k-points, spin-polarised, 5 steps): 11 min on 16 vCPUs (Intel Xeon)"}, {"method": "r²SCANh", "program": "our DFT code", "notes": ["In a magnetic alloy or element, r²SCANh has several states of the d orbitals, and one of lower symmetry may lie below this one. In our tests in HSE06 one did in four of eight such metals, by 0.04 to 0.21 eV per atom. Opposed spins can themselves lower the symmetry and reach such a state, so the difference between the two orders may be off by as much."], "values": {"magnetic order": "antiferromagnetic", "spin moment of Mn": 4.23}, "volume_above_measured_percent": 1.5, "vCPU_hours": 8.5, "longest_run": "Our DFT code, r²SCANh relaxation (2 atoms, 1,728 k-points, spin-polarised, 5 steps): 14 min on 16 vCPUs (Intel Xeon)"}]}, "without_a_value": [{"methods": ["PBE+U in our DFT code"], "why": "Our set-up doesn't run it: PBE+U's Hubbard U and elements' energies were fitted to oxides, and don't hold in an alloy."}, {"methods": ["r²SCAN-L in VASP"], "why": "Our set-up doesn't run it."}]}